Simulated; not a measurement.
{"formula": "Ir", "space_group": "Fm-3m", "property": "sound and Debye temperature", "units": {"Debye temperature": "K"}, "notes": ["The starting structure is a measured one from the Crystallography Open Database, with 1 atom in the primitive cell.", "Each ground state has the lowest of a few collinear magnetic orders, which needn't be the real crystal's.", "A method without structure_from relaxed the crystal itself. Its time sums all of its runs on this crystal, with any search of magnetic orders. A method with structure_from starts from that ground state, whose runs its time leaves out, and so does one with relaxed_again_from, which then relaxes the crystal by its own method. Runs on elements and free atoms, which many crystals share, are mostly left out too. Machines differ, so like runs' times can differ severalfold. K-points are counted before symmetry."], "notes_on_several_methods": [{"methods": ["B3LYP, from the polycrystal's moduli", "PBE0, from the polycrystal's moduli", "r²SCAN0, from the polycrystal's moduli", "r²SCANh, from the polycrystal's moduli"], "note": "With unscreened exchange a metal's shear constants may be further off."}], "caution": "Some of these results are doubtful; see the notes after them.", "measured": [{"quantity": "Debye temperature", "value": 420, "conditions": "from the heat capacity", "source": "assessed by Furukawa et al., Journal of Physical and Chemical Reference Data, 1974"}], "calculated": {"the local density approximation": [{"method": "LDA, from the elastic constants", "program": "our DFT code", "structure_from": "LDA", "calculation": "Christoffel's equation for sound", "values": {"Debye temperature": 453}, "minus_measured": {"Debye temperature": 33}, "vCPU_hours": 0.018, "longest_run": "Our DFT code, LDA relaxation in a fixed cell for the elastic constants (1 atom, 30×30×30 k-mesh, 1 step): 9 s on 4 vCPUs (AMD EPYC)"}], "GGAs": [{"method": "AM05, from the elastic constants", "program": "VASP 6.6.1", "structure_from": "AM05", "calculation": "Christoffel's equation for sound", "values": {"Debye temperature": 451}, "minus_measured": {"Debye temperature": 31}}, {"method": "BLYP, from the elastic constants", "program": "our DFT code", "structure_from": "BLYP", "calculation": "Christoffel's equation for sound", "values": {"Debye temperature": 389}, "minus_measured": {"Debye temperature": -31}, "vCPU_hours": 0.03, "longest_run": "Our DFT code, BLYP relaxation in a fixed cell for the elastic constants (1 atom, 29×29×29 k-mesh, 1 step): 15 s on 4 vCPUs (Intel Xeon)"}, {"method": "PBE, from the elastic constants", "program": "our DFT code", "structure_from": "PBE", "calculation": "Christoffel's equation for sound", "values": {"Debye temperature": 428}, "minus_measured": {"Debye temperature": 8}, "vCPU_hours": 0.02, "longest_run": "Our DFT code, PBE relaxation in a fixed cell for the elastic constants (1 atom, 30×30×30 k-mesh, 1 step): 10 s on 4 vCPUs (AMD EPYC)"}, {"method": "PBEsol, from the elastic constants", "program": "our DFT code", "structure_from": "PBEsol", "calculation": "Christoffel's equation for sound", "values": {"Debye temperature": 447}, "minus_measured": {"Debye temperature": 27}, "vCPU_hours": 0.022, "longest_run": "Our DFT code, PBEsol relaxation in a fixed cell for the elastic constants (1 atom, 30×30×30 k-mesh, 1 step): 13 s on 4 vCPUs (Intel Xeon)"}, {"method": "revPBE, from the elastic constants", "program": "our DFT code", "structure_from": "revPBE", "calculation": "Christoffel's equation for sound", "values": {"Debye temperature": 423}, "minus_measured": {"Debye temperature": 3}, "vCPU_hours": 0.021, "longest_run": "Our DFT code, revPBE relaxation in a fixed cell for the elastic constants (1 atom, 30×30×30 k-mesh, 1 step): 12 s on 4 vCPUs (AMD EPYC)"}, {"method": "RPBE, from the elastic constants", "program": "our DFT code", "structure_from": "RPBE", "calculation": "Christoffel's equation for sound", "values": {"Debye temperature": 421}, "minus_measured": {"Debye temperature": 1}, "vCPU_hours": 0.031, "longest_run": "Our DFT code, RPBE relaxation in a fixed cell for the elastic constants (1 atom, 30×30×30 k-mesh, 1 step): 17 s on 4 vCPUs (Intel Xeon)"}], "GGAs with dispersion forces": [{"method": "BEEF-vdW, from the elastic constants", "program": "VASP 6.6.1", "structure_from": "BEEF-vdW", "calculation": "Christoffel's equation for sound", "values": {"Debye temperature": 419}, "minus_measured": {"Debye temperature": -1}}, {"method": "optB86b-vdW, from the elastic constants", "program": "VASP 6.6.1", "structure_from": "optB86b-vdW", "calculation": "Christoffel's equation for sound", "values": {"Debye temperature": 434}, "minus_measured": {"Debye temperature": 14}}, {"method": "optB88-vdW, from the elastic constants", "program": "VASP 6.6.1", "structure_from": "optB88-vdW", "calculation": "Christoffel's equation for sound", "values": {"Debye temperature": 419}, "minus_measured": {"Debye temperature": -1}}, {"method": "PBE+D3, from the elastic constants", "program": "our DFT code", "structure_from": "PBE+D3", "calculation": "Christoffel's equation for sound", "values": {"Debye temperature": 444}, "minus_measured": {"Debye temperature": 24}, "vCPU_hours": 0.018, "longest_run": "Our DFT code, PBE+D3 relaxation in a fixed cell for the elastic constants (1 atom, 30×30×30 k-mesh, 1 step): 9 s on 4 vCPUs (AMD EPYC)"}, {"method": "rev-vdW-DF2, from the elastic constants", "program": "VASP 6.6.1", "structure_from": "rev-vdW-DF2", "calculation": "Christoffel's equation for sound", "values": {"Debye temperature": 433}, "minus_measured": {"Debye temperature": 13}}, {"method": "revPBE+D3, from the elastic constants", "program": "our DFT code", "structure_from": "revPBE+D3", "calculation": "Christoffel's equation for sound", "values": {"Debye temperature": 453}, "minus_measured": {"Debye temperature": 33}, "vCPU_hours": 0.02, "longest_run": "Our DFT code, revPBE+D3 relaxation in a fixed cell for the elastic constants (1 atom, 30×30×30 k-mesh, 1 step): 11 s on 4 vCPUs (AMD EPYC)"}, {"method": "rVV10, from the elastic constants", "program": "VASP 6.6.1", "structure_from": "rVV10", "calculation": "Christoffel's equation for sound", "values": {"Debye temperature": 413}, "minus_measured": {"Debye temperature": -7}}, {"method": "vdW-DF-cx, from the elastic constants", "program": "VASP 6.6.1", "structure_from": "vdW-DF-cx", "calculation": "Christoffel's equation for sound", "values": {"Debye temperature": 443}, "minus_measured": {"Debye temperature": 23}}, {"method": "vdW-DF2, from the elastic constants", "program": "VASP 6.6.1", "structure_from": "vdW-DF2", "calculation": "Christoffel's equation for sound", "values": {"Debye temperature": 375}, "minus_measured": {"Debye temperature": -45}}, {"method": "vdW-DF3-opt2, from the elastic constants", "program": "VASP 6.6.1", "structure_from": "vdW-DF3-opt2", "calculation": "Christoffel's equation for sound", "values": {"Debye temperature": 435}, "minus_measured": {"Debye temperature": 15}}], "meta-GGAs": [{"method": "LAK, from the elastic constants", "program": "VASP 6.6.1", "structure_from": "LAK", "calculation": "Christoffel's equation for sound", "values": {"Debye temperature": 429}, "minus_measured": {"Debye temperature": 9}}, {"method": "MS2, from the elastic constants", "program": "VASP 6.6.1", "structure_from": "MS2", "calculation": "Christoffel's equation for sound", "values": {"Debye temperature": 454}, "minus_measured": {"Debye temperature": 34}}, {"method": "OFR2, from the elastic constants", "program": "VASP 6.6.1", "structure_from": "OFR2", "calculation": "Christoffel's equation for sound", "values": {"Debye temperature": 440}, "minus_measured": {"Debye temperature": 20}}, {"method": "revTPSS, from the elastic constants", "program": "VASP 6.6.1", "structure_from": "revTPSS", "calculation": "Christoffel's equation for sound", "values": {"Debye temperature": 452}, "minus_measured": {"Debye temperature": 32}}, {"method": "r²SCAN+D3, from the elastic constants", "program": "our DFT code", "structure_from": "r²SCAN+D3", "calculation": "Christoffel's equation for sound", "values": {"Debye temperature": 451}, "minus_measured": {"Debye temperature": 31}, "vCPU_hours": 0.049, "longest_run": "Our DFT code, r²SCAN+D3 relaxation in a fixed cell for the elastic constants (1 atom, 30×30×30 k-mesh, 1 step): 6 s on 16 vCPUs (AMD EPYC)"}, {"method": "r²SCAN+D4, from the elastic constants", "program": "our DFT code", "structure_from": "r²SCAN+D4", "calculation": "Christoffel's equation for sound", "values": {"Debye temperature": 448}, "minus_measured": {"Debye temperature": 28}, "vCPU_hours": 0.082, "longest_run": "Our DFT code, r²SCAN+D4 relaxation in a fixed cell for the elastic constants (1 atom, 30×30×30 k-mesh, 1 step): 10 s on 16 vCPUs (Intel Xeon)"}, {"method": "r²SCAN+rVV10, from the elastic constants", "program": "our DFT code", "structure_from": "r²SCAN+rVV10", "calculation": "Christoffel's equation for sound", "values": {"Debye temperature": 450}, "minus_measured": {"Debye temperature": 30}, "vCPU_hours": 0.067, "longest_run": "Our DFT code, r²SCAN+rVV10 relaxation in a fixed cell for the elastic constants (1 atom, 30×30×30 k-mesh, 1 step): 8 s on 16 vCPUs (AMD EPYC)"}, {"method": "r²SCAN, from the elastic constants", "program": "our DFT code", "structure_from": "r²SCAN", "calculation": "Christoffel's equation for sound", "values": {"Debye temperature": 443}, "minus_measured": {"Debye temperature": 23}, "vCPU_hours": 0.12, "longest_run": "Our DFT code, r²SCAN relaxation in a fixed cell for the elastic constants (1 atom, 30×30×30 k-mesh, 1 step): 14 s on 16 vCPUs (AMD EPYC)"}, {"method": "r²SCAN, from the elastic constants", "program": "VASP 6.6.1", "structure_from": "r²SCAN", "calculation": "Christoffel's equation for sound", "values": {"Debye temperature": 444}, "minus_measured": {"Debye temperature": 24}}, {"method": "SCAN, from the elastic constants", "program": "VASP 6.6.1", "structure_from": "SCAN", "calculation": "Christoffel's equation for sound", "values": {"Debye temperature": 463}, "minus_measured": {"Debye temperature": 43}}], "hybrid functionals": [{"method": "HSE06+D3, from the polycrystal's moduli", "program": "our DFT code", "structure_from": "HSE06+D3", "calculation": "small strains in HSE06", "notes": ["Our DFT code strained the relaxed crystal in HSE06+D3. Its stresses are corrected for a coarse k-mesh by runs of r²SCAN+rVV10."], "caution": "Some of these results are doubtful; see the notes after them.", "values": {"Debye temperature": 486}, "minus_measured": {"Debye temperature": 66}, "vCPU_hours": 1.1, "longest_run": "Our DFT code, HSE06+D3 single point for the elastic constants (1 atom, 17×17×17 k-mesh): 79 s on 16 vCPUs (AMD EPYC)", "notes_on_the_results": {"notes": ["With 4,913 k-points on the coarse mesh in place of 3,375, the bulk and shear moduli are 439 and 286 GPa, and single strains' stiffnesses move by up to 3%."]}}, {"method": "HSE06, from the polycrystal's moduli", "program": "our DFT code", "structure_from": "HSE06", "calculation": "small strains in HSE06", "notes": ["Our DFT code strained the relaxed crystal in HSE06. Its stresses are corrected for a coarse k-mesh by runs of r²SCAN."], "caution": "Some of these results are doubtful; see the notes after them.", "values": {"Debye temperature": 464}, "minus_measured": {"Debye temperature": 44}, "vCPU_hours": 1.5, "longest_run": "Our DFT code, HSE06 single point for the elastic constants (1 atom, 17×17×17 k-mesh): 89 s on 16 vCPUs (AMD EPYC)", "notes_on_the_results": {"notes": ["With 4,913 k-points on the coarse mesh in place of 3,375, the bulk and shear moduli are 399 and 258 GPa, and single strains' stiffnesses move by up to 3%."]}}, {"method": "HSEsol, from the polycrystal's moduli", "program": "our DFT code", "structure_from": "HSEsol", "calculation": "small strains in a hybrid", "notes": ["Our DFT code strained the relaxed crystal in HSEsol. Its stresses are corrected for a coarse k-mesh by runs of r²SCAN."], "caution": "Some of these results are doubtful; see the notes after them.", "values": {"Debye temperature": 476}, "minus_measured": {"Debye temperature": 56}, "vCPU_hours": 1.2, "longest_run": "Our DFT code, HSEsol relaxation in a fixed cell for the elastic constants (1 atom, 15×15×15 k-mesh, 1 step): 65 s on 16 vCPUs (AMD EPYC)", "notes_on_the_results": {"notes": ["With 4,913 k-points on the coarse mesh in place of 3,375, the bulk and shear moduli are 424 and 272 GPa, and single strains' stiffnesses move by up to 3%."]}}, {"method": "r²SCAN0, from the polycrystal's moduli", "program": "our DFT code", "structure_from": "r²SCAN0", "calculation": "small strains in a hybrid", "notes": ["Our DFT code strained the relaxed crystal in r²SCAN0. Its stresses are corrected for a coarse k-mesh by runs of r²SCAN."], "caution": "Some of these results are doubtful; see the notes after them.", "values": {"Debye temperature": 482}, "minus_measured": {"Debye temperature": 62}, "vCPU_hours": 2.4, "longest_run": "Our DFT code, r²SCAN0 relaxation in a fixed cell for the elastic constants (1 atom, 15×15×15 k-mesh, 1 step): 2.9 min on 16 vCPUs (AMD EPYC)", "notes_on_the_results": {"notes": ["With 4,913 k-points on the coarse mesh in place of 3,375, the bulk and shear moduli are 419 and 267 GPa, and single strains' stiffnesses move by up to 8%."]}}, {"method": "r²SCANh, from the polycrystal's moduli", "program": "our DFT code", "structure_from": "r²SCANh", "calculation": "small strains in a hybrid", "notes": ["Our DFT code strained the relaxed crystal in r²SCANh. Its stresses are corrected for a coarse k-mesh by runs of r²SCAN."], "caution": "Some of these results are doubtful; see the notes after them.", "values": {"Debye temperature": 461}, "minus_measured": {"Debye temperature": 41}, "vCPU_hours": 1.8, "longest_run": "Our DFT code, r²SCANh relaxation in a fixed cell for the elastic constants (1 atom, 15×15×15 k-mesh, 1 step): 2.0 min on 16 vCPUs (Intel Xeon)", "notes_on_the_results": {"notes": ["With 4,913 k-points on the coarse mesh in place of 3,375, the bulk and shear moduli are 396 and 254 GPa, and single strains' stiffnesses move by up to 2%."]}}]}, "notes_on_the_results": {"notes_on_several_methods": [{"methods": ["B3LYP, from the polycrystal's moduli", "HSE06+D3, from the polycrystal's moduli", "HSE06, from the polycrystal's moduli", "HSEsol, from the polycrystal's moduli", "PBE0, from the polycrystal's moduli", "r²SCAN0, from the polycrystal's moduli", "r²SCANh, from the polycrystal's moduli"], "note": "r²SCAN has next to no gap there, so that correction is rough."}]}}